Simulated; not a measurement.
{"formula": "CoCO3", "space_group": "R-3c", "property": "magnetic order and moments", "units": {}, "notes": ["A real order can be non-collinear, or repeat over a longer distance than any of the few arrangements that are calculated.", "A calculated order is given here only by its sort, so an antiferromagnetic one may have another pattern than the measured one.", "The measured volume is a single paper's, mostly at room temperature, and other papers' can differ from it by 1 or 2%.", "The starting structure is a measured one from the Crystallography Open Database, with 10 atoms in the primitive cell.", "The ground states with a U are in r²SCAN+U (U = 2.3 eV on Co) and PBE+U (U = 3.32 eV on Co).", "Each ground state has the lowest of a few collinear magnetic orders, which needn't be the real crystal's.", "A method without structure_from relaxed the crystal itself. Its time sums all of its runs on this crystal, with any search of magnetic orders. A method with structure_from starts from that ground state, whose runs its time leaves out, and so does one with relaxed_again_from, which then relaxes the crystal by its own method. Runs on elements and free atoms, which many crystals share, are mostly left out too. Machines differ, so like runs' times can differ severalfold. K-points are counted before symmetry."], "notes_on_several_methods": [{"methods": ["LDA, among collinear orders", "AM05, among collinear orders", "PBEsol, among collinear orders"], "note": "The ground state's runs didn't search the filling of the open d or f shell, so a state of lower energy, perhaps with a gap, may have been missed."}], "caution": "Some of these results are doubtful; see the notes after them.", "measured": [{"quantity": "magnetic order", "value": "antiferromagnetic", "conditions": "canted, with a weak spontaneous moment", "source": "quoted by Moskvin, arXiv:1909.08342, 2019"}], "calculated": {"the local density approximation": [{"method": "LDA, among collinear orders", "program": "our DFT code", "values": {"magnetic order": "antiferromagnetic"}, "volume_above_measured_percent": -10.4, "vCPU_hours": 2.4, "longest_run": "Our DFT code, LDA relaxation (10 atoms, 480 k-points, spin-polarised, 22 steps): 2.9 min on 16 vCPUs (AMD EPYC)"}], "GGAs": [{"method": "AM05, among collinear orders", "program": "VASP 6.6.1", "qualified_as": {"magnetic order": "undecided"}, "values": {"magnetic order": "ferromagnetic"}, "volume_above_measured_percent": -3.9}, {"method": "BLYP, among collinear orders", "program": "our DFT code", "values": {"magnetic order": "antiferromagnetic"}, "volume_above_measured_percent": 5.5, "vCPU_hours": 0.25, "longest_run": "Our DFT code, BLYP single point (10 atoms, 432 k-points, spin-polarised): 27 s on 4 vCPUs (Intel Xeon)"}, {"method": "PBE, among collinear orders", "program": "VASP 6.6.1", "values": {"magnetic order": "antiferromagnetic"}, "volume_above_measured_percent": 1.7}, {"method": "PBE, among collinear orders", "program": "our DFT code", "values": {"magnetic order": "antiferromagnetic"}, "volume_above_measured_percent": 1.7, "vCPU_hours": 0.31, "longest_run": "Our DFT code, PBE relaxation (10 atoms, 200 k-points, spin-polarised, 5 steps): 53 s on 4 vCPUs (Intel Xeon)"}, {"method": "PBEsol, among collinear orders", "program": "our DFT code", "values": {"magnetic order": "antiferromagnetic"}, "volume_above_measured_percent": -4.3, "vCPU_hours": 3.5, "longest_run": "Our DFT code, PBEsol relaxation (20 atoms, 490 k-points, spin-polarised, 7 steps): 5.5 min on 16 vCPUs (Intel Xeon)"}, {"method": "PBEsol, among collinear orders", "program": "VASP 6.6.1", "values": {"magnetic order": "antiferromagnetic"}, "volume_above_measured_percent": -4.1}, {"method": "revPBE, among collinear orders", "program": "our DFT code", "values": {"magnetic order": "antiferromagnetic"}, "volume_above_measured_percent": 5.4, "vCPU_hours": 0.32, "longest_run": "Our DFT code, revPBE single point with band energies (10 atoms, 432 k-points, bands at 63 k-points, spin-polarised): 49 s on 4 vCPUs (Intel Xeon)"}, {"method": "RPBE, among collinear orders", "program": "our DFT code", "values": {"magnetic order": "antiferromagnetic"}, "volume_above_measured_percent": 6.8, "vCPU_hours": 0.3, "longest_run": "Our DFT code, RPBE single point (10 atoms, 432 k-points, spin-polarised): 51 s on 4 vCPUs (Intel Xeon)"}], "GGAs with dispersion forces": [{"method": "BEEF-vdW, among collinear orders", "program": "VASP 6.6.1", "values": {"magnetic order": "antiferromagnetic"}, "volume_above_measured_percent": 4.2}, {"method": "optB86b-vdW, among collinear orders", "program": "VASP 6.6.1", "values": {"magnetic order": "antiferromagnetic"}, "volume_above_measured_percent": -1.8}, {"method": "optB88-vdW, among collinear orders", "program": "VASP 6.6.1", "values": {"magnetic order": "antiferromagnetic"}, "volume_above_measured_percent": -0.5}, {"method": "PBE+D3, among collinear orders", "program": "our DFT code", "caution": "Some of these results are doubtful; see the notes after them.", "values": {"magnetic order": "antiferromagnetic"}, "volume_above_measured_percent": -0.5, "vCPU_hours": 0.31, "longest_run": "Our DFT code, PBE+D3 relaxation (10 atoms, 200 k-points, spin-polarised, 5 steps): 52 s on 4 vCPUs (Intel Xeon)"}, {"method": "rev-vdW-DF2, among collinear orders", "program": "VASP 6.6.1", "values": {"magnetic order": "antiferromagnetic"}, "volume_above_measured_percent": -1.4}, {"method": "revPBE+D3, among collinear orders", "program": "our DFT code", "caution": "Some of these results are doubtful; see the notes after them.", "values": {"magnetic order": "antiferromagnetic"}, "volume_above_measured_percent": 0.3, "vCPU_hours": 0.24, "longest_run": "Our DFT code, revPBE+D3 single point (10 atoms, 448 k-points, spin-polarised): 29 s on 4 vCPUs (Intel Xeon)"}, {"method": "rVV10, among collinear orders", "program": "VASP 6.6.1", "values": {"magnetic order": "antiferromagnetic"}, "volume_above_measured_percent": 1.2}, {"method": "vdW-DF-cx, among collinear orders", "program": "VASP 6.6.1", "values": {"magnetic order": "antiferromagnetic"}, "volume_above_measured_percent": -2.8}, {"method": "vdW-DF2, among collinear orders", "program": "VASP 6.6.1", "values": {"magnetic order": "antiferromagnetic"}, "volume_above_measured_percent": 6.7}, {"method": "vdW-DF3-opt2, among collinear orders", "program": "VASP 6.6.1", "values": {"magnetic order": "antiferromagnetic"}, "volume_above_measured_percent": -2.2}], "meta-GGAs": [{"method": "LAK, among collinear orders", "program": "VASP 6.6.1", "values": {"magnetic order": "antiferromagnetic"}, "volume_above_measured_percent": 1.5}, {"method": "MS2, among collinear orders", "program": "VASP 6.6.1", "values": {"magnetic order": "antiferromagnetic"}, "volume_above_measured_percent": -0.9}, {"method": "revTPSS, among collinear orders", "program": "VASP 6.6.1", "values": {"magnetic order": "antiferromagnetic"}, "volume_above_measured_percent": -0.7}, {"method": "r²SCAN+D3, among collinear orders", "program": "our DFT code", "caution": "Some of these results are doubtful; see the notes after them.", "values": {"magnetic order": "antiferromagnetic"}, "volume_above_measured_percent": -2.3, "vCPU_hours": 0.34, "longest_run": "Our DFT code, r²SCAN+D3 relaxation (10 atoms, 108 k-points, spin-polarised, 5 steps): 44 s on 4 vCPUs (Intel Xeon)"}, {"method": "r²SCAN+D4, among collinear orders", "program": "our DFT code", "values": {"magnetic order": "antiferromagnetic"}, "volume_above_measured_percent": -2.2, "vCPU_hours": 0.34, "longest_run": "Our DFT code, r²SCAN+D4 single point (10 atoms, 448 k-points, spin-polarised): 54 s on 4 vCPUs (Intel Xeon)"}, {"method": "r²SCAN+rVV10, among collinear orders", "program": "our DFT code", "values": {"magnetic order": "antiferromagnetic"}, "volume_above_measured_percent": -2.7, "vCPU_hours": 0.43, "longest_run": "Our DFT code, r²SCAN+rVV10 single point (10 atoms, 448 k-points, spin-polarised): 40 s on 4 vCPUs (Intel Xeon)"}, {"method": "r²SCAN, among collinear orders", "program": "our DFT code", "values": {"magnetic order": "antiferromagnetic"}, "volume_above_measured_percent": -1.4, "vCPU_hours": 0.4, "longest_run": "Our DFT code, r²SCAN single point (20 atoms, 64 k-points, spin-polarised, light settings): 38 s on 4 vCPUs (Intel Xeon)"}, {"method": "r²SCAN, among collinear orders", "program": "VASP 6.6.1", "values": {"magnetic order": "antiferromagnetic"}, "volume_above_measured_percent": -1.5}], "functionals with a Hubbard U": [{"method": "PBE+U, among collinear orders", "program": "our DFT code", "values": {"magnetic order": "antiferromagnetic"}, "volume_above_measured_percent": 3.8, "vCPU_hours": 1.3, "longest_run": "Our DFT code, PBE+U single point (10 atoms, 108 k-points, spin-polarised): 4.5 min on 4 vCPUs (Intel Xeon)"}, {"method": "r²SCAN+U, among collinear orders", "program": "our DFT code", "values": {"magnetic order": "antiferromagnetic"}, "volume_above_measured_percent": -0.2, "vCPU_hours": 2.3, "longest_run": "Our DFT code, r²SCAN+U relaxation (10 atoms, 100 k-points, spin-polarised, 12 steps): 10 min on 4 vCPUs (Intel Xeon)"}], "hybrid functionals": [{"method": "B3LYP, among a few collinear orders from r²SCAN's search", "program": "our DFT code", "values": {"magnetic order": "antiferromagnetic"}, "volume_above_measured_percent": 2.8, "vCPU_hours": 1.1, "longest_run": "Our DFT code, B3LYP relaxation (10 atoms, 4×4×4 k-mesh, spin-polarised, 6 steps): 48 s on 16 vCPUs (Intel Xeon)"}, {"method": "HSE06+D3, among a few collinear orders from r²SCAN's search", "program": "our DFT code", "caution": "Some of these results are doubtful; see the notes after them.", "values": {"magnetic order": "antiferromagnetic"}, "volume_above_measured_percent": -1.8, "vCPU_hours": 3.2, "longest_run": "Our DFT code, HSE06+D3 relaxation (10 atoms, 4×4×4 k-mesh, spin-polarised, 6 steps): 4.3 min on 16 vCPUs (AMD EPYC)"}, {"method": "HSE06, among a few collinear orders from r²SCAN's search", "program": "our DFT code", "values": {"magnetic order": "antiferromagnetic"}, "volume_above_measured_percent": 0.1, "vCPU_hours": 2.8, "longest_run": "Our DFT code, HSE06 relaxation (10 atoms, 4×4×4 k-mesh, spin-polarised, 4 steps): 4.9 min on 16 vCPUs (AMD EPYC)"}, {"method": "HSEsol, among a few collinear orders from r²SCAN's search", "program": "our DFT code", "values": {"magnetic order": "antiferromagnetic"}, "volume_above_measured_percent": -3.6, "vCPU_hours": 1.7, "longest_run": "Our DFT code, HSEsol relaxation (10 atoms, 4×4×4 k-mesh, spin-polarised, 4 steps): 1.7 min on 16 vCPUs (Intel Xeon)"}, {"method": "PBE0, among a few collinear orders from r²SCAN's search", "program": "our DFT code", "values": {"magnetic order": "antiferromagnetic"}, "volume_above_measured_percent": 0.0, "vCPU_hours": 0.87, "longest_run": "Our DFT code, PBE0 relaxation (10 atoms, 4×4×4 k-mesh, spin-polarised, 6 steps): 31 s on 16 vCPUs (AMD EPYC)"}, {"method": "r²SCAN0, among a few collinear orders from r²SCAN's search", "program": "our DFT code", "values": {"magnetic order": "antiferromagnetic"}, "volume_above_measured_percent": -1.9, "vCPU_hours": 1.2, "longest_run": "Our DFT code, r²SCAN0 single point (10 atoms, 4×4×4 k-mesh, spin-polarised): 50 s on 16 vCPUs (AMD EPYC)"}, {"method": "r²SCANh, among a few collinear orders from r²SCAN's search", "program": "our DFT code", "values": {"magnetic order": "antiferromagnetic"}, "volume_above_measured_percent": -1.5, "vCPU_hours": 1.1, "longest_run": "Our DFT code, r²SCANh single point (10 atoms, 4×4×4 k-mesh, spin-polarised): 70 s on 16 vCPUs (AMD EPYC)"}]}, "without_a_value": [{"methods": ["SCAN in VASP"], "why": "Our set-up doesn't run it."}, {"methods": ["r²SCAN-L in VASP"], "why": "Our set-up doesn't run it."}, {"methods": ["OFR2 in VASP"], "why": "Our set-up doesn't run it."}], "notes_on_the_results": {"notes_on_several_methods": [{"methods": ["PBE+D3, among collinear orders", "revPBE+D3, among collinear orders", "r²SCAN+D3, among collinear orders", "HSE06+D3, among a few collinear orders from r²SCAN's search"], "note": "D3's coefficients change steeply with this crystal's size, which may have given it a false cell, energy, modulus or magnetic order."}]}}